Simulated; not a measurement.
{"formula": "CoAs3", "space_group": "Im-3", "property": "permittivity and refractive index", "units": {}, "notes": ["The starting structure is a measured one from the Crystallography Open Database, with 16 atoms in the primitive cell.", "A method without structure_from relaxed the crystal itself. Its time sums all of its runs on this crystal, with any search of magnetic orders. A method with structure_from starts from that ground state, whose runs its time leaves out, and so does one with relaxed_again_from, which then relaxes the crystal by its own method. Runs on elements and free atoms, which many crystals share, are mostly left out too. Machines differ, so like runs' times can differ severalfold. K-points are counted before symmetry."], "measured": [{"quantity": "electronic permittivity", "value": 26.25, "source": "quoted by Veithen and Ghosez, arXiv:cond-mat/0406418, 2004"}], "calculated": {"hybrid functionals": [{"method": "r²SCAN with independent particles and HSE06's gap", "program": "dft", "structure_from": "r²SCAN", "calculation": "an absorption spectrum", "values": {"electronic permittivity": 19.1}, "minus_measured": {"electronic permittivity": -7.1}, "vCPU_hours": 0.7, "longest_run": "r²SCAN single point with independent-particle optics (16 atoms, 5×5×5 k-mesh, 76 empty bands): 3.3 min on 4 vCPUs (AMD EPYC)"}]}, "without_a_value": [{"methods": ["a repeat of the dielectric response, on r²SCAN"], "why": "It ran, and gave no value of this that we count. Its report says: In r²SCAN the least direct gap is only 0.18 eV, which is under the limit that we set for relying on the response to a field."}, {"methods": ["the dielectric response, on r²SCAN"], "why": "It ran, and gave no value of this that we count. Its report says: This tool's values are printed only as calculated, and are too unsure to count as results. In r²SCAN the least direct gap is only 0.18 eV, under our limit of 0.3 eV, below which the response to a field may not be converged."}, {"methods": ["the dielectric response, on HSE06", "the dielectric response, on HSE06+D3", "the dielectric response, on HSEsol", "the dielectric response, on PBE0", "the dielectric response, on B3LYP", "the dielectric response, on r²SCANh"], "why": "It ran, and gave no value of this that we count. Its report says: This tool's values are printed only as calculated, and are too unsure to count as results. The response to a field didn't converge with the k-points of our usual mesh, and no finer one was run."}, {"methods": ["the dielectric response, on r²SCAN0"], "why": "It ran, and gave no value of this that we count. Its report says: This tool's values are printed only as calculated, and are too unsure to count as results. The response to a field didn't converge with the k-points of our usual mesh, nor with those of a finer one."}, {"methods": ["the dielectric response, on LDA"], "why": "Our set-up doesn't run it: A permittivity needs an insulator, and this crystal has no gap, or almost none. That goes by its ground state in LDA, and not by the real crystal."}, {"methods": ["the dielectric response, on PBEsol"], "why": "Our set-up doesn't run it: A permittivity needs an insulator, and this crystal has no gap, or almost none. That goes by its ground state in PBEsol, and not by the real crystal."}, {"methods": ["the dielectric response, on RPBE"], "why": "Our set-up doesn't run it: A permittivity needs an insulator, and this crystal has no gap, or almost none. That goes by its ground state in RPBE, and not by the real crystal."}, {"methods": ["the dielectric response, on revPBE"], "why": "Our set-up doesn't run it: A permittivity needs an insulator, and this crystal has no gap, or almost none. That goes by its ground state in revPBE, and not by the real crystal."}, {"methods": ["the dielectric response, on BLYP"], "why": "Our set-up doesn't run it: A permittivity needs an insulator, and this crystal has no gap, or almost none. That goes by its ground state in BLYP, and not by the real crystal."}, {"methods": ["the dielectric response, on revPBE+D3"], "why": "Our set-up doesn't run it: A permittivity needs an insulator, and this crystal has no gap, or almost none. That goes by its ground state in revPBE+D3, and not by the real crystal."}, {"methods": ["the dielectric response, on r²SCAN+rVV10"], "why": "It ran, and gave no value of this that we count. Its report says: This tool's values are printed only as calculated, and are too unsure to count as results. In r²SCAN+rVV10 the least direct gap is only 0.22 eV, which is under the limit that we set for relying on the response to a field."}, {"methods": ["the dielectric response, on r²SCAN+D3"], "why": "It ran, and gave no value of this that we count. Its report says: This tool's values are printed only as calculated, and are too unsure to count as results. In r²SCAN+D3 the least direct gap is only 0.23 eV, which is under the limit that we set for relying on the response to a field."}, {"methods": ["the dielectric response, on r²SCAN+D4"], "why": "It ran, and gave no value of this that we count. Its report says: This tool's values are printed only as calculated, and are too unsure to count as results. In r²SCAN+D4 the least direct gap is only 0.22 eV, which is under the limit that we set for relying on the response to a field."}, {"methods": ["the dielectric response, on PBE"], "why": "Our set-up doesn't run it: A permittivity needs an insulator, and this crystal has no gap, or almost none. That goes by its ground state in PBE, and not by the real crystal."}, {"methods": ["the dielectric response, on PBE+D3"], "why": "Our set-up doesn't run it: A permittivity needs an insulator, and this crystal has no gap, or almost none. That goes by its ground state in PBE+D3, and not by the real crystal."}, {"methods": ["the dielectric response, on PBE+U"], "why": "Our set-up doesn't run it: A permittivity needs an insulator, and this crystal has no gap, or almost none. That goes by its ground state in PBE+U, and not by the real crystal."}]}